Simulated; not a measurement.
{"formula": "K2SO4", "space_group": "Pnma", "property": "cell", "units": {"volume": "Å³ per atom", "a": "Å", "b": "Å", "c": "Å"}, "notes": ["The measured volume is a single paper's, mostly at room temperature, and other papers' can differ from it by 1 or 2%.", "A calculated cell leaves out zero-point and thermal expansion, unless its method names them.", "The starting structure is a measured one from the Crystallography Open Database, with 28 atoms in the primitive cell.", "A method without structure_from relaxed the crystal itself. Its time sums all of its runs on this crystal, with any search of magnetic orders. A method with structure_from starts from that ground state, whose runs its time leaves out, and so does one with relaxed_again_from, which then relaxes the crystal by its own method. Runs on elements and free atoms, which many crystals share, are mostly left out too. Machines differ, so like runs' times can differ severalfold. K-points are counted before symmetry."], "measured": [{"quantity": "volume", "value": 15.52, "conditions": "at 296 K", "source": "Ojima et al., Acta Crystallographica B, 1995; COD 2101318"}, {"quantity": "a", "value": 7.478, "conditions": "at 296 K", "source": "Ojima et al., Acta Crystallographica B, 1995; COD 2101318"}, {"quantity": "b", "value": 5.77, "conditions": "at 296 K", "source": "Ojima et al., Acta Crystallographica B, 1995; COD 2101318"}, {"quantity": "c", "value": 10.071, "conditions": "at 296 K", "source": "Ojima et al., Acta Crystallographica B, 1995; COD 2101318"}], "calculated": {"the local density approximation": [{"method": "LDA", "program": "our DFT code", "values": {"volume": 14.16, "a": 7.254, "b": 5.588, "c": 9.778}, "minus_measured": {"volume": -1.36, "a": -0.224, "b": -0.182, "c": -0.293}, "volume_above_measured_percent": -8.8, "vCPU_hours": 0.19, "longest_run": "Our DFT code, LDA relaxation (28 atoms, 24 k-points, 6 steps): 64 s on 4 vCPUs (Intel Xeon)"}], "GGAs": [{"method": "AM05", "program": "VASP 6.6.1", "values": {"volume": 16.03, "a": 7.545, "b": 5.832, "c": 10.199}, "minus_measured": {"volume": 0.51, "a": 0.067, "b": 0.062, "c": 0.128}, "volume_above_measured_percent": 3.3}, {"method": "BLYP", "program": "our DFT code", "values": {"volume": 17.04, "a": 7.679, "b": 5.984, "c": 10.382}, "minus_measured": {"volume": 1.52, "a": 0.201, "b": 0.214, "c": 0.311}, "volume_above_measured_percent": 9.8, "vCPU_hours": 0.3, "longest_run": "Our DFT code, BLYP relaxation (28 atoms, 24 k-points, 16 steps): 2.0 min on 4 vCPUs (AMD EPYC)"}, {"method": "PBE", "program": "our DFT code", "values": {"volume": 16.41, "a": 7.606, "b": 5.882, "c": 10.274}, "minus_measured": {"volume": 0.89, "a": 0.128, "b": 0.112, "c": 0.203}, "volume_above_measured_percent": 5.8, "vCPU_hours": 0.18, "longest_run": "Our DFT code, PBE relaxation (28 atoms, 24 k-points, 10 steps): 73 s on 4 vCPUs (AMD EPYC)"}, {"method": "PBEsol", "program": "our DFT code", "values": {"volume": 15.37, "a": 7.451, "b": 5.747, "c": 10.052}, "minus_measured": {"volume": -0.15, "a": -0.027, "b": -0.023, "c": -0.019}, "volume_above_measured_percent": -1.0, "vCPU_hours": 0.19, "longest_run": "Our DFT code, PBEsol relaxation (28 atoms, 24 k-points, 6 steps): 43 s on 4 vCPUs (AMD EPYC)"}, {"method": "revPBE", "program": "our DFT code", "values": {"volume": 17.79, "a": 7.818, "b": 6.013, "c": 10.596}, "minus_measured": {"volume": 2.27, "a": 0.34, "b": 0.243, "c": 0.525}, "volume_above_measured_percent": 14.6, "vCPU_hours": 0.29, "longest_run": "Our DFT code, revPBE relaxation (28 atoms, 24 k-points, 15 steps): 1.9 min on 4 vCPUs (AMD EPYC)"}, {"method": "RPBE", "program": "our DFT code", "values": {"volume": 18.02, "a": 7.855, "b": 6.039, "c": 10.633}, "minus_measured": {"volume": 2.5, "a": 0.377, "b": 0.269, "c": 0.562}, "volume_above_measured_percent": 16.1, "vCPU_hours": 0.35, "longest_run": "Our DFT code, RPBE relaxation (28 atoms, 24 k-points, 15 steps): 2.8 min on 4 vCPUs (AMD EPYC)"}], "GGAs with dispersion forces": [{"method": "BEEF-vdW", "program": "VASP 6.6.1", "values": {"volume": 16.68, "a": 7.661, "b": 5.907, "c": 10.321}, "minus_measured": {"volume": 1.16, "a": 0.183, "b": 0.137, "c": 0.25}, "volume_above_measured_percent": 7.5}, {"method": "optB86b-vdW", "program": "VASP 6.6.1", "values": {"volume": 15.28, "a": 7.451, "b": 5.727, "c": 10.025}, "minus_measured": {"volume": -0.24, "a": -0.027, "b": -0.043, "c": -0.046}, "volume_above_measured_percent": -1.6}, {"method": "optB88-vdW", "program": "VASP 6.6.1", "values": {"volume": 15.28, "a": 7.441, "b": 5.733, "c": 10.029}, "minus_measured": {"volume": -0.24, "a": -0.037, "b": -0.037, "c": -0.042}, "volume_above_measured_percent": -1.5}, {"method": "PBE+D3", "program": "our DFT code", "values": {"volume": 15.56, "a": 7.482, "b": 5.771, "c": 10.09}, "minus_measured": {"volume": 0.04, "a": 0.004, "b": 0.001, "c": 0.019}, "volume_above_measured_percent": 0.3, "vCPU_hours": 0.22, "longest_run": "Our DFT code, PBE+D3 relaxation (28 atoms, 24 k-points, 7 steps): 82 s on 4 vCPUs (AMD EPYC)"}, {"method": "rev-vdW-DF2", "program": "VASP 6.6.1", "values": {"volume": 15.36, "a": 7.454, "b": 5.743, "c": 10.046}, "minus_measured": {"volume": -0.16, "a": -0.024, "b": -0.027, "c": -0.025}, "volume_above_measured_percent": -1.0}, {"method": "revPBE+D3", "program": "our DFT code", "values": {"volume": 15.94, "a": 7.549, "b": 5.812, "c": 10.173}, "minus_measured": {"volume": 0.42, "a": 0.071, "b": 0.042, "c": 0.102}, "volume_above_measured_percent": 2.7, "vCPU_hours": 0.17, "longest_run": "Our DFT code, revPBE+D3 relaxation (28 atoms, 24 k-points, 7 steps): 53 s on 4 vCPUs (AMD EPYC)"}, {"method": "rVV10", "program": "VASP 6.6.1", "values": {"volume": 15.32, "a": 7.447, "b": 5.738, "c": 10.038}, "minus_measured": {"volume": -0.2, "a": -0.031, "b": -0.032, "c": -0.033}, "volume_above_measured_percent": -1.3}, {"method": "vdW-DF-cx", "program": "VASP 6.6.1", "values": {"volume": 15.51, "a": 7.488, "b": 5.755, "c": 10.078}, "minus_measured": {"volume": -0.01, "a": 0.01, "b": -0.015, "c": 0.007}, "volume_above_measured_percent": -0.1}, {"method": "vdW-DF2", "program": "VASP 6.6.1", "values": {"volume": 16.1, "a": 7.54, "b": 5.862, "c": 10.198}, "minus_measured": {"volume": 0.58, "a": 0.062, "b": 0.092, "c": 0.127}, "volume_above_measured_percent": 3.7}, {"method": "vdW-DF3-opt2", "program": "VASP 6.6.1", "values": {"volume": 15.12, "a": 7.418, "b": 5.711, "c": 9.993}, "minus_measured": {"volume": -0.4, "a": -0.06, "b": -0.059, "c": -0.078}, "volume_above_measured_percent": -2.6}], "meta-GGAs": [{"method": "LAK", "program": "VASP 6.6.1", "values": {"volume": 15.0, "a": 7.397, "b": 5.699, "c": 9.96}, "minus_measured": {"volume": -0.52, "a": -0.081, "b": -0.071, "c": -0.111}, "volume_above_measured_percent": -3.4}, {"method": "MS2", "program": "VASP 6.6.1", "values": {"volume": 15.48, "a": 7.473, "b": 5.759, "c": 10.073}, "minus_measured": {"volume": -0.04, "a": -0.005, "b": -0.011, "c": 0.002}, "volume_above_measured_percent": -0.2}, {"method": "revTPSS", "program": "VASP 6.6.1", "values": {"volume": 16.0, "a": 7.556, "b": 5.818, "c": 10.19}, "minus_measured": {"volume": 0.48, "a": 0.078, "b": 0.048, "c": 0.119}, "volume_above_measured_percent": 3.1}, {"method": "r²SCAN", "program": "our DFT code", "values": {"volume": 15.35, "a": 7.46, "b": 5.739, "c": 10.038}, "minus_measured": {"volume": -0.17, "a": -0.018, "b": -0.031, "c": -0.033}, "volume_above_measured_percent": -1.1, "vCPU_hours": 0.36, "longest_run": "Our DFT code, r²SCAN single point (28 atoms, 24 k-points, spin-polarised): 1.9 min on 4 vCPUs (Intel Xeon)"}, {"method": "r²SCAN", "program": "VASP 6.6.1", "values": {"volume": 15.32, "a": 7.452, "b": 5.736, "c": 10.034}, "minus_measured": {"volume": -0.2, "a": -0.026, "b": -0.034, "c": -0.037}, "volume_above_measured_percent": -1.3}, {"method": "r²SCAN+D3", "program": "our DFT code", "values": {"volume": 14.97, "a": 7.405, "b": 5.688, "c": 9.954}, "minus_measured": {"volume": -0.55, "a": -0.073, "b": -0.082, "c": -0.117}, "volume_above_measured_percent": -3.5, "vCPU_hours": 0.31, "longest_run": "Our DFT code, r²SCAN+D3 single point (28 atoms, 24 k-points, spin-polarised): 50 s on 4 vCPUs (AMD EPYC)"}, {"method": "r²SCAN+D4", "program": "our DFT code", "values": {"volume": 15.12, "a": 7.424, "b": 5.709, "c": 9.988}, "minus_measured": {"volume": -0.4, "a": -0.054, "b": -0.061, "c": -0.083}, "volume_above_measured_percent": -2.6, "vCPU_hours": 0.25, "longest_run": "Our DFT code, r²SCAN+D4 single point (28 atoms, 24 k-points, spin-polarised): 45 s on 4 vCPUs (AMD EPYC)"}, {"method": "r²SCAN+rVV10", "program": "our DFT code", "values": {"volume": 14.91, "a": 7.399, "b": 5.678, "c": 9.939}, "minus_measured": {"volume": -0.61, "a": -0.079, "b": -0.092, "c": -0.132}, "volume_above_measured_percent": -3.9, "vCPU_hours": 0.37, "longest_run": "Our DFT code, r²SCAN+rVV10 relaxation (28 atoms, 24 k-points, 7 steps): 39 s on 16 vCPUs (AMD EPYC)"}, {"method": "SCAN", "program": "VASP 6.6.1", "values": {"volume": 15.08, "a": 7.423, "b": 5.702, "c": 9.978}, "minus_measured": {"volume": -0.44, "a": -0.055, "b": -0.068, "c": -0.093}, "volume_above_measured_percent": -2.8}], "hybrid functionals": [{"method": "B3LYP", "program": "our DFT code", "values": {"volume": 16.31, "a": 7.567, "b": 5.895, "c": 10.24}, "minus_measured": {"volume": 0.79, "a": 0.089, "b": 0.125, "c": 0.169}, "volume_above_measured_percent": 5.1, "vCPU_hours": 1.6, "longest_run": "Our DFT code, B3LYP relaxation (28 atoms, 8 k-points, 8 steps): 3.7 min on 16 vCPUs (AMD EPYC)"}, {"method": "HSE06", "program": "our DFT code", "values": {"volume": 15.91, "a": 7.524, "b": 5.824, "c": 10.169}, "minus_measured": {"volume": 0.39, "a": 0.046, "b": 0.054, "c": 0.098}, "volume_above_measured_percent": 2.5, "vCPU_hours": 2.6, "longest_run": "Our DFT code, HSE06 relaxation (28 atoms, 8 k-points, 8 steps): 6.9 min on 16 vCPUs (Intel Xeon)"}, {"method": "HSE06+D3", "program": "our DFT code", "values": {"volume": 14.91, "a": 7.378, "b": 5.686, "c": 9.95}, "minus_measured": {"volume": -0.61, "a": -0.1, "b": -0.084, "c": -0.121}, "volume_above_measured_percent": -3.9, "vCPU_hours": 2.1, "longest_run": "Our DFT code, HSE06+D3 relaxation (28 atoms, 8 k-points, 6 steps): 5.5 min on 16 vCPUs (Intel Xeon)"}, {"method": "HSEsol", "program": "our DFT code", "values": {"volume": 15.14, "a": 7.408, "b": 5.716, "c": 10.008}, "minus_measured": {"volume": -0.38, "a": -0.07, "b": -0.054, "c": -0.063}, "volume_above_measured_percent": -2.5, "vCPU_hours": 1.1, "longest_run": "Our DFT code, r²SCAN single point (28 atoms, 24 k-points, spin-polarised): 1.9 min on 4 vCPUs (Intel Xeon)"}, {"method": "PBE0", "program": "our DFT code", "values": {"volume": 15.89, "a": 7.519, "b": 5.821, "c": 10.165}, "minus_measured": {"volume": 0.37, "a": 0.041, "b": 0.051, "c": 0.094}, "volume_above_measured_percent": 2.4, "vCPU_hours": 2.0, "longest_run": "Our DFT code, PBE0 relaxation (28 atoms, 8 k-points, 8 steps): 4.5 min on 16 vCPUs (AMD EPYC)"}, {"method": "r²SCAN0", "program": "our DFT code", "values": {"volume": 15.17, "a": 7.42, "b": 5.723, "c": 10.002}, "minus_measured": {"volume": -0.35, "a": -0.058, "b": -0.047, "c": -0.069}, "volume_above_measured_percent": -2.2, "vCPU_hours": 1.4, "longest_run": "Our DFT code, r²SCAN0 relaxation (28 atoms, 8 k-points, 6 steps): 2.5 min on 16 vCPUs (AMD EPYC)"}, {"method": "r²SCANh", "program": "our DFT code", "values": {"volume": 15.28, "a": 7.445, "b": 5.733, "c": 10.022}, "minus_measured": {"volume": -0.24, "a": -0.033, "b": -0.037, "c": -0.049}, "volume_above_measured_percent": -1.6, "vCPU_hours": 1.7, "longest_run": "Our DFT code, r²SCANh relaxation (28 atoms, 8 k-points, 6 steps): 3.9 min on 16 vCPUs (AMD EPYC)"}]}, "without_a_value": [{"methods": ["OFR2 in VASP"], "why": "Our set-up doesn't run it."}, {"methods": ["r²SCAN-L in VASP"], "why": "Our set-up doesn't run it."}]}